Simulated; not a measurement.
{"formula": "Bi12GeO20", "space_group": "I23", "property": "permittivity and refractive index", "units": {}, "notes": ["A static permittivity can change greatly with temperature where a phonon is soft.", "The starting structure is a measured one from the Crystallography Open Database, with 33 atoms in the primitive cell.", "A method without structure_from relaxed the crystal itself. Its time sums all of its runs on this crystal, with any search of magnetic orders. A method with structure_from starts from that ground state, whose runs its time leaves out, and so does one with relaxed_again_from, which then relaxes the crystal by its own method. Runs on elements and free atoms, which many crystals share, are mostly left out too. Machines differ, so like runs' times can differ severalfold. K-points are counted before symmetry."], "notes_on_several_methods": [{"methods": ["B3LYP", "HSE06", "HSE06+D3", "HSEsol", "PBE0", "r²SCAN0", "r²SCANh"], "note": "The force constants come from a coarser k-mesh than usual, and are corrected by the change that r²SCAN shows between the two."}], "caution": "Some of these results are doubtful; see the notes after them.", "measured": [{"quantity": "static permittivity", "value": 38.7, "source": "quoted by Matusevich, thesis, 2011"}], "calculated": {"the local density approximation": [{"method": "LDA", "program": "our DFT code", "structure_from": "LDA", "calculation": "the dielectric response", "values": {"static permittivity": 31.6}, "minus_measured": {"static permittivity": -7.1}, "vCPU_hours": 2.1, "longest_run": "Our DFT code, LDA DFPT Γ-point phonons, permittivity and Born charges with their ground state (33 atoms, 32 k-points, 432-point k-mesh for the field's response in a reduced basis): 7.9 min on 16 vCPUs (AMD EPYC)"}], "GGAs": [{"method": "BLYP", "program": "our DFT code", "structure_from": "BLYP", "calculation": "the dielectric response", "values": {"static permittivity": 66.9}, "minus_measured": {"static permittivity": 28.2}, "vCPU_hours": 3.3, "longest_run": "Our DFT code, BLYP DFPT Γ-point phonons, permittivity and Born charges with their ground state (33 atoms, 3×3×3 k-mesh, 4×4×4 k-mesh for the field's response in a reduced basis): 12 min on 16 vCPUs (Intel Xeon)"}, {"method": "PBE", "program": "our DFT code", "structure_from": "PBE", "calculation": "the dielectric response", "values": {"static permittivity": 41.2}, "minus_measured": {"static permittivity": 2.5}, "vCPU_hours": 1.4, "longest_run": "Our DFT code, PBE DFPT Γ-point phonons, permittivity and Born charges with their ground state (33 atoms, 3×3×3 k-mesh, 4×4×4 k-mesh for the field's response in a reduced basis): 5.4 min on 16 vCPUs (AMD EPYC)"}, {"method": "PBEsol", "program": "our DFT code", "structure_from": "PBEsol", "calculation": "the dielectric response", "values": {"static permittivity": 33.9}, "minus_measured": {"static permittivity": -4.8}, "vCPU_hours": 2.4, "longest_run": "Our DFT code, PBEsol DFPT Γ-point phonons, permittivity and Born charges with their ground state (33 atoms, 3×3×3 k-mesh, 4×4×4 k-mesh for the field's response in a reduced basis): 9.0 min on 16 vCPUs (Intel Xeon)"}, {"method": "revPBE", "program": "our DFT code", "structure_from": "revPBE", "calculation": "the dielectric response", "values": {"static permittivity": 60.3}, "minus_measured": {"static permittivity": 21.6}, "vCPU_hours": 3.9, "longest_run": "Our DFT code, revPBE DFPT Γ-point phonons, permittivity and Born charges with their ground state (33 atoms, 3×3×3 k-mesh, 4×4×4 k-mesh for the field's response in a reduced basis): 15 min on 16 vCPUs (Intel Xeon)"}], "GGAs with dispersion forces": [{"method": "PBE+D3", "program": "our DFT code", "structure_from": "PBE+D3", "calculation": "the dielectric response", "values": {"static permittivity": 33.5}, "minus_measured": {"static permittivity": -5.2}, "vCPU_hours": 3.2, "longest_run": "Our DFT code, PBE+D3 DFPT Γ-point phonons, permittivity and Born charges with their ground state (33 atoms, 3×3×3 k-mesh, 4×4×4 k-mesh for the field's response in a reduced basis): 12 min on 16 vCPUs (Intel Xeon)"}, {"method": "revPBE+D3", "program": "our DFT code", "structure_from": "revPBE+D3", "calculation": "the dielectric response", "values": {"static permittivity": 32.6}, "minus_measured": {"static permittivity": -6.1}, "vCPU_hours": 2.4, "longest_run": "Our DFT code, revPBE+D3 DFPT Γ-point phonons, permittivity and Born charges with their ground state (33 atoms, 3×3×3 k-mesh, 4×4×4 k-mesh for the field's response in a reduced basis): 8.9 min on 16 vCPUs (Intel Xeon)"}], "meta-GGAs": [{"method": "r²SCAN", "program": "VASP 6.6.1", "structure_from": "r²SCAN", "calculation": "the dielectric response", "notes": ["VASP calculated the response to a field from finite fields, and the vibrations at Γ from displacements in r²SCAN, for the crystal as our DFT code relaxed it."], "values": {"static permittivity": 36.8}, "minus_measured": {"static permittivity": -1.9}}, {"method": "r²SCAN", "program": "our DFT code", "structure_from": "r²SCAN", "calculation": "the dielectric response", "values": {"static permittivity": 37.5}, "minus_measured": {"static permittivity": -1.2}, "vCPU_hours": 5.4, "longest_run": "Our DFT code, r²SCAN DFPT Γ-point phonons, permittivity and Born charges with their ground state (33 atoms, 3×3×3 k-mesh, 4×4×4 k-mesh for the field's response in a reduced basis): 20 min on 16 vCPUs (Intel Xeon)"}, {"method": "r²SCAN+D3", "program": "our DFT code", "structure_from": "r²SCAN+D3", "calculation": "the dielectric response", "values": {"static permittivity": 34.1}, "minus_measured": {"static permittivity": -4.6}, "vCPU_hours": 2.5, "longest_run": "Our DFT code, r²SCAN+D3 DFPT Γ-point phonons, permittivity and Born charges with their ground state (33 atoms, 3×3×3 k-mesh, 4×4×4 k-mesh for the field's response in a reduced basis): 9.4 min on 16 vCPUs (AMD EPYC)"}, {"method": "r²SCAN+D4", "program": "our DFT code", "structure_from": "r²SCAN+D4", "calculation": "the dielectric response", "values": {"static permittivity": 35.0}, "minus_measured": {"static permittivity": -3.7}, "vCPU_hours": 3.2, "longest_run": "Our DFT code, r²SCAN+D4 finite-difference Γ-point phonons with their ground state (33 atoms, 3×3×3 k-mesh): 8.3 min on 16 vCPUs (Intel Xeon)"}, {"method": "r²SCAN+rVV10", "program": "our DFT code", "structure_from": "r²SCAN+rVV10", "calculation": "the dielectric response", "values": {"static permittivity": 33.4}, "minus_measured": {"static permittivity": -5.3}, "vCPU_hours": 2.8, "longest_run": "Our DFT code, r²SCAN+rVV10 finite-difference Γ-point phonons with their ground state (33 atoms, 3×3×3 k-mesh): 8.6 min on 16 vCPUs (AMD EPYC)"}], "hybrid functionals": [{"method": "B3LYP", "program": "our DFT code", "structure_from": "B3LYP", "calculation": "the dielectric response", "caution": "Some of these results are doubtful; see the notes after them.", "values": {"static permittivity": 67.9}, "minus_measured": {"static permittivity": 29.2}, "vCPU_hours": 19, "longest_run": "Our DFT code, B3LYP DFPT Γ-point phonons with their ground state (33 atoms, 2×2×2 k-mesh): 22 min on 32 vCPUs (Intel Xeon)"}, {"method": "HSE06", "program": "our DFT code", "structure_from": "HSE06", "calculation": "the dielectric response", "caution": "Some of these results are doubtful; see the notes after them.", "values": {"static permittivity": 44.4}, "minus_measured": {"static permittivity": 5.7}, "vCPU_hours": 27, "longest_run": "Our DFT code, HSE06 DFPT Γ-point phonons with their ground state (33 atoms, 2×2×2 k-mesh): 31 min on 32 vCPUs (Intel Xeon)"}, {"method": "HSE06+D3", "program": "our DFT code", "structure_from": "HSE06+D3", "calculation": "the dielectric response", "values": {"static permittivity": 32.0}, "minus_measured": {"static permittivity": -6.7}, "vCPU_hours": 35, "longest_run": "Our DFT code, HSE06+D3 DFPT Γ-point phonons with their ground state (33 atoms, 2×2×2 k-mesh): 38 min on 32 vCPUs (AMD EPYC)"}, {"method": "HSEsol", "program": "our DFT code", "structure_from": "HSEsol", "calculation": "the dielectric response", "values": {"static permittivity": 35.3}, "minus_measured": {"static permittivity": -3.4}, "vCPU_hours": 24, "longest_run": "Our DFT code, HSEsol DFPT Γ-point phonons with their ground state (33 atoms, 2×2×2 k-mesh): 16 min on 32 vCPUs (AMD EPYC)"}, {"method": "PBE0", "program": "our DFT code", "structure_from": "PBE0", "calculation": "the dielectric response", "caution": "Some of these results are doubtful; see the notes after them.", "values": {"static permittivity": 43.1}, "minus_measured": {"static permittivity": 4.4}, "vCPU_hours": 26, "longest_run": "Our DFT code, PBE0 DFPT Γ-point phonons with their ground state (33 atoms, 2×2×2 k-mesh): 27 min on 32 vCPUs (Intel Xeon)"}, {"method": "r²SCAN0", "program": "our DFT code", "structure_from": "r²SCAN0", "calculation": "the dielectric response", "caution": "Some of these results are doubtful; see the notes after them.", "values": {"static permittivity": 40.5}, "minus_measured": {"static permittivity": 1.8}, "vCPU_hours": 20, "longest_run": "Our DFT code, r²SCAN0 DFPT Γ-point phonons with their ground state (33 atoms, 2×2×2 k-mesh): 22 min on 32 vCPUs (AMD EPYC)"}, {"method": "r²SCANh", "program": "our DFT code", "structure_from": "r²SCANh", "calculation": "the dielectric response", "caution": "Some of these results are doubtful; see the notes after them.", "values": {"static permittivity": 38.6}, "minus_measured": {"static permittivity": -0.1}, "vCPU_hours": 21, "longest_run": "Our DFT code, r²SCANh DFPT Γ-point phonons with their ground state (33 atoms, 2×2×2 k-mesh): 19 min on 32 vCPUs (AMD EPYC)"}]}, "without_a_value": [{"methods": ["the dielectric response, on RPBE in our DFT code"], "why": "It ran, and gave no value of this that we count. Its report says: The static permittivity is too unsure to count as a result. It rests on a polar vibration so soft, at 23 cm⁻¹, that a small error in the forces would change it by more than a fifth."}], "notes_on_the_results": {"notes_on_several_methods": [{"methods": ["B3LYP", "HSE06", "PBE0", "r²SCAN0", "r²SCANh"], "note": "The field's k-mesh was a little too coarse. So the response is corrected by two thirds of the change that r²SCAN shows from that mesh to a converged one, since HSE06's electronic permittivity changed by about that share in our tests."}]}}